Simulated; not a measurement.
{"formula": "RbTbSe2", "space_group": "R-3m", "property": "cell", "units": {"volume": "Å³ per atom", "a": "Å", "c": "Å"}, "notes": ["The measured volume is a single paper's, mostly at room temperature, and other papers' can differ from it by 1 or 2%.", "A calculated cell leaves out zero-point and thermal expansion, unless its method names them.", "The starting structure is a measured one from the Crystallography Open Database, with 4 atoms in the primitive cell.", "Our PAW files hold the 4f electrons of Tb in the core, as those of a trivalent ion, so its 4f moments and levels are left out unless a method treats that shell by name.", "A method without structure_from relaxed the crystal itself. Its time sums all of its runs on this crystal, with any search of magnetic orders. A method with structure_from starts from that ground state, whose runs its time leaves out, and so does one with relaxed_again_from, which then relaxes the crystal by its own method. Runs on elements and free atoms, which many crystals share, are mostly left out too. Machines differ, so like runs' times can differ severalfold. K-points are counted before symmetry."], "measured": [{"quantity": "volume", "value": 30.37, "conditions": "at 153 K", "source": "Deng et al., Inorganic Chemistry, 2002; COD 4318775"}, {"quantity": "a", "value": 4.22, "conditions": "at 153 K", "source": "Deng et al., Inorganic Chemistry, 2002; COD 4318775"}, {"quantity": "c", "value": 23.631, "conditions": "at 153 K", "source": "Deng et al., Inorganic Chemistry, 2002; COD 4318775"}], "calculated": {"the local density approximation": [{"method": "LDA", "program": "our DFT code", "values": {"volume": 28.6, "a": 4.132, "c": 23.206}, "minus_measured": {"volume": -1.77, "a": -0.088, "c": -0.425}, "volume_above_measured_percent": -5.8, "vCPU_hours": 0.022, "longest_run": "Our DFT code, LDA relaxation (4 atoms, 100 k-points, 5 steps): 9 s on 4 vCPUs (AMD EPYC)"}], "GGAs": [{"method": "AM05", "program": "VASP 6.6.1", "values": {"volume": 30.32, "a": 4.205, "c": 23.757}, "minus_measured": {"volume": -0.05, "a": -0.015, "c": 0.126}, "volume_above_measured_percent": -0.2}, {"method": "BLYP", "program": "our DFT code", "values": {"volume": 33.07, "a": 4.341, "c": 24.316}, "minus_measured": {"volume": 2.7, "a": 0.121, "c": 0.685}, "volume_above_measured_percent": 8.9, "vCPU_hours": 0.027, "longest_run": "Our DFT code, BLYP relaxation (4 atoms, 100 k-points, 6 steps): 12 s on 4 vCPUs (AMD EPYC)"}, {"method": "PBE", "program": "VASP 6.6.1", "values": {"volume": 31.4, "a": 4.259, "c": 23.992}, "minus_measured": {"volume": 1.03, "a": 0.039, "c": 0.361}, "volume_above_measured_percent": 3.4}, {"method": "PBE", "program": "our DFT code", "values": {"volume": 31.41, "a": 4.259, "c": 23.997}, "minus_measured": {"volume": 1.04, "a": 0.039, "c": 0.366}, "volume_above_measured_percent": 3.4, "vCPU_hours": 0.023, "longest_run": "Our DFT code, PBE relaxation (4 atoms, 100 k-points, 5 steps): 9 s on 4 vCPUs (AMD EPYC)"}, {"method": "PBEsol", "program": "our DFT code", "values": {"volume": 29.78, "a": 4.183, "c": 23.581}, "minus_measured": {"volume": -0.59, "a": -0.037, "c": -0.05}, "volume_above_measured_percent": -2.0, "vCPU_hours": 0.022, "longest_run": "Our DFT code, PBEsol relaxation (4 atoms, 100 k-points, 5 steps): 9 s on 4 vCPUs (AMD EPYC)"}, {"method": "PBEsol", "program": "VASP 6.6.1", "values": {"volume": 29.82, "a": 4.185, "c": 23.584}, "minus_measured": {"volume": -0.55, "a": -0.035, "c": -0.047}, "volume_above_measured_percent": -1.8}, {"method": "revPBE", "program": "our DFT code", "values": {"volume": 32.53, "a": 4.304, "c": 24.332}, "minus_measured": {"volume": 2.16, "a": 0.084, "c": 0.701}, "volume_above_measured_percent": 7.1, "vCPU_hours": 0.03, "longest_run": "Our DFT code, revPBE relaxation (4 atoms, 100 k-points, 6 steps): 13 s on 4 vCPUs (AMD EPYC)"}, {"method": "RPBE", "program": "our DFT code", "values": {"volume": 32.9, "a": 4.32, "c": 24.428}, "minus_measured": {"volume": 2.53, "a": 0.1, "c": 0.797}, "volume_above_measured_percent": 8.3, "vCPU_hours": 0.027, "longest_run": "Our DFT code, RPBE relaxation (4 atoms, 100 k-points, 6 steps): 12 s on 4 vCPUs (AMD EPYC)"}], "GGAs with dispersion forces": [{"method": "BEEF-vdW", "program": "VASP 6.6.1", "values": {"volume": 31.95, "a": 4.28, "c": 24.164}, "minus_measured": {"volume": 1.58, "a": 0.06, "c": 0.533}, "volume_above_measured_percent": 5.2}, {"method": "optB86b-vdW", "program": "VASP 6.6.1", "values": {"volume": 30.31, "a": 4.208, "c": 23.715}, "minus_measured": {"volume": -0.06, "a": -0.012, "c": 0.084}, "volume_above_measured_percent": -0.2}, {"method": "optB88-vdW", "program": "VASP 6.6.1", "values": {"volume": 30.68, "a": 4.23, "c": 23.759}, "minus_measured": {"volume": 0.31, "a": 0.01, "c": 0.128}, "volume_above_measured_percent": 1.0}, {"method": "PBE+D3", "program": "our DFT code", "values": {"volume": 30.08, "a": 4.195, "c": 23.687}, "minus_measured": {"volume": -0.29, "a": -0.025, "c": 0.056}, "volume_above_measured_percent": -1.0, "vCPU_hours": 0.024, "longest_run": "Our DFT code, PBE+D3 relaxation (4 atoms, 100 k-points, 5 steps): 9 s on 4 vCPUs (AMD EPYC)"}, {"method": "rev-vdW-DF2", "program": "VASP 6.6.1", "values": {"volume": 30.37, "a": 4.213, "c": 23.709}, "minus_measured": {"volume": 0.0, "a": -0.007, "c": 0.078}, "volume_above_measured_percent": 0.0}, {"method": "revPBE+D3", "program": "our DFT code", "values": {"volume": 29.98, "a": 4.179, "c": 23.785}, "minus_measured": {"volume": -0.39, "a": -0.041, "c": 0.154}, "volume_above_measured_percent": -1.3, "vCPU_hours": 0.036, "longest_run": "Our DFT code, revPBE+D3 relaxation (4 atoms, 100 k-points, 5 steps): 15 s on 4 vCPUs (AMD EPYC)"}, {"method": "rVV10", "program": "VASP 6.6.1", "values": {"volume": 31.3, "a": 4.267, "c": 23.824}, "minus_measured": {"volume": 0.93, "a": 0.047, "c": 0.193}, "volume_above_measured_percent": 3.1}, {"method": "vdW-DF-cx", "program": "VASP 6.6.1", "values": {"volume": 30.03, "a": 4.19, "c": 23.7}, "minus_measured": {"volume": -0.34, "a": -0.03, "c": 0.069}, "volume_above_measured_percent": -1.1}, {"method": "vdW-DF2", "program": "VASP 6.6.1", "values": {"volume": 33.06, "a": 4.351, "c": 24.196}, "minus_measured": {"volume": 2.69, "a": 0.131, "c": 0.565}, "volume_above_measured_percent": 8.9}, {"method": "vdW-DF3-opt2", "program": "VASP 6.6.1", "values": {"volume": 30.12, "a": 4.203, "c": 23.633}, "minus_measured": {"volume": -0.25, "a": -0.017, "c": 0.002}, "volume_above_measured_percent": -0.8}], "meta-GGAs": [{"method": "LAK", "program": "VASP 6.6.1", "values": {"volume": 31.53, "a": 4.28, "c": 23.848}, "minus_measured": {"volume": 1.16, "a": 0.06, "c": 0.217}, "volume_above_measured_percent": 3.8}, {"method": "MS2", "program": "VASP 6.6.1", "values": {"volume": 30.39, "a": 4.213, "c": 23.725}, "minus_measured": {"volume": 0.02, "a": -0.007, "c": 0.094}, "volume_above_measured_percent": 0.1}, {"method": "revTPSS", "program": "VASP 6.6.1", "values": {"volume": 30.79, "a": 4.222, "c": 23.934}, "minus_measured": {"volume": 0.42, "a": 0.002, "c": 0.303}, "volume_above_measured_percent": 1.4}, {"method": "r²SCAN", "program": "our DFT code", "values": {"volume": 30.86, "a": 4.234, "c": 23.852}, "minus_measured": {"volume": 0.49, "a": 0.014, "c": 0.221}, "volume_above_measured_percent": 1.6, "vCPU_hours": 0.037, "longest_run": "Our DFT code, r²SCAN relaxation (4 atoms, 100 k-points, 5 steps): 10 s on 4 vCPUs (AMD EPYC)"}, {"method": "r²SCAN", "program": "VASP 6.6.1", "values": {"volume": 30.89, "a": 4.235, "c": 23.865}, "minus_measured": {"volume": 0.52, "a": 0.015, "c": 0.234}, "volume_above_measured_percent": 1.7}, {"method": "r²SCAN+D3", "program": "our DFT code", "values": {"volume": 30.26, "a": 4.208, "c": 23.687}, "minus_measured": {"volume": -0.11, "a": -0.012, "c": 0.056}, "volume_above_measured_percent": -0.4, "vCPU_hours": 0.039, "longest_run": "Our DFT code, r²SCAN+D3 relaxation (4 atoms, 100 k-points, 5 steps): 11 s on 4 vCPUs (AMD EPYC)"}, {"method": "r²SCAN+D4", "program": "our DFT code", "values": {"volume": 30.56, "a": 4.221, "c": 23.764}, "minus_measured": {"volume": 0.19, "a": 0.001, "c": 0.133}, "volume_above_measured_percent": 0.6, "vCPU_hours": 0.033, "longest_run": "Our DFT code, r²SCAN+D4 single point (4 atoms, 100 k-points, spin-polarised): 8 s on 4 vCPUs (AMD EPYC)"}, {"method": "r²SCAN+rVV10", "program": "our DFT code", "values": {"volume": 30.27, "a": 4.207, "c": 23.691}, "minus_measured": {"volume": -0.1, "a": -0.013, "c": 0.06}, "volume_above_measured_percent": -0.3, "vCPU_hours": 0.037, "longest_run": "Our DFT code, r²SCAN+rVV10 relaxation (4 atoms, 100 k-points, 5 steps): 10 s on 4 vCPUs (AMD EPYC)"}], "hybrid functionals": [{"method": "B3LYP", "program": "our DFT code", "values": {"volume": 32.29, "a": 4.307, "c": 24.125}, "minus_measured": {"volume": 1.92, "a": 0.087, "c": 0.494}, "volume_above_measured_percent": 6.3, "vCPU_hours": 0.73, "longest_run": "Our DFT code, B3LYP relaxation (4 atoms, 49 k-points, 5 steps): 1.9 min on 16 vCPUs (Intel Xeon)"}, {"method": "HSE06", "program": "our DFT code", "values": {"volume": 30.95, "a": 4.24, "c": 23.852}, "minus_measured": {"volume": 0.58, "a": 0.02, "c": 0.221}, "volume_above_measured_percent": 1.9, "vCPU_hours": 0.4, "longest_run": "Our DFT code, HSE06 relaxation (4 atoms, 49 k-points, 3 steps): 43 s on 16 vCPUs (AMD EPYC)"}, {"method": "HSE06+D3", "program": "our DFT code", "values": {"volume": 29.19, "a": 4.156, "c": 23.419}, "minus_measured": {"volume": -1.18, "a": -0.064, "c": -0.212}, "volume_above_measured_percent": -3.9, "vCPU_hours": 0.31, "longest_run": "Our DFT code, HSE06+D3 relaxation (4 atoms, 49 k-points, 5 steps): 39 s on 16 vCPUs (AMD EPYC)"}, {"method": "HSEsol", "program": "our DFT code", "values": {"volume": 29.87, "a": 4.191, "c": 23.571}, "minus_measured": {"volume": -0.5, "a": -0.029, "c": -0.06}, "volume_above_measured_percent": -1.6, "vCPU_hours": 0.63, "longest_run": "Our DFT code, HSEsol relaxation (4 atoms, 49 k-points, 5 steps): 1.9 min on 16 vCPUs (AMD EPYC)"}, {"method": "PBE0", "program": "our DFT code", "values": {"volume": 30.86, "a": 4.234, "c": 23.852}, "minus_measured": {"volume": 0.49, "a": 0.014, "c": 0.221}, "volume_above_measured_percent": 1.6, "vCPU_hours": 0.45, "longest_run": "Our DFT code, PBE0 relaxation (4 atoms, 49 k-points, 2 steps): 46 s on 16 vCPUs (Intel Xeon)"}, {"method": "r²SCAN0", "program": "our DFT code", "values": {"volume": 30.73, "a": 4.228, "c": 23.814}, "minus_measured": {"volume": 0.36, "a": 0.008, "c": 0.183}, "volume_above_measured_percent": 1.2, "vCPU_hours": 0.36, "longest_run": "Our DFT code, r²SCAN0 relaxation (4 atoms, 49 k-points, 4 steps): 55 s on 16 vCPUs (Intel Xeon)"}, {"method": "r²SCANh", "program": "our DFT code", "values": {"volume": 30.8, "a": 4.232, "c": 23.834}, "minus_measured": {"volume": 0.43, "a": 0.012, "c": 0.203}, "volume_above_measured_percent": 1.4, "vCPU_hours": 0.35, "longest_run": "Our DFT code, r²SCANh relaxation (4 atoms, 49 k-points, 4 steps): 50 s on 16 vCPUs (Intel Xeon)"}]}, "without_a_value": [{"methods": ["HSE06 in VASP"], "why": "Our set-up doesn't run it."}, {"methods": ["r²SCAN in ABINIT"], "why": "Our set-up doesn't run it."}, {"methods": ["SCAN in VASP"], "why": "Our set-up doesn't run it."}, {"methods": ["r²SCAN-L in VASP"], "why": "Our set-up doesn't run it."}, {"methods": ["OFR2 in VASP"], "why": "Our set-up doesn't run it."}]}